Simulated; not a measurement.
{"formula": "NaI", "space_group": "Fm-3m", "property": "heat capacity and entropy", "units": {"heat capacity": "J/(K·mol of atoms)", "standard entropy": "J/(K·mol of atoms)"}, "notes": ["A measured heat capacity is at constant pressure, and so tends to lie above one at constant volume. It also includes any share of the spins and of the conduction electrons.", "A measured entropy includes any share of the spins and of the conduction electrons, and what expansion adds, which a value at a fixed volume leaves out.", "The starting structure is a measured one from the Crystallography Open Database, with 2 atoms in the primitive cell.", "A method without structure_from relaxed the crystal itself. Its time sums all of its runs on this crystal, with any search of magnetic orders. A method with structure_from starts from that ground state, whose runs its time leaves out, and so does one with relaxed_again_from, which then relaxes the crystal by its own method. Runs on elements and free atoms, which many crystals share, are mostly left out too. Machines differ, so like runs' times can differ severalfold. K-points are counted before symmetry."], "measured": [{"quantity": "heat capacity", "value": 26.13, "conditions": "at 300 K", "source": "quoted by Nath et al., arXiv:1603.06924, 2016"}, {"quantity": "standard entropy", "value": 49.25, "conditions": "at 298 K", "source": "quoted by the CRC Handbook of Chemistry and Physics, 2000"}], "calculated": {"learned potentials": [{"method": "PET-MAD", "program": "the learned potential PET-MAD", "relaxed_again_from": "r²SCAN+rVV10", "calculation": "harmonic phonons in a learned potential", "qualified_as": {"heat capacity": "harmonic, at constant volume, on a structure that the potential relaxed and DFT didn't, at 298 K", "standard entropy": "harmonic, on a structure that the potential relaxed and DFT didn't, at 298 K"}, "values": {"heat capacity": 24.5, "standard entropy": 47.4}, "minus_measured": {"heat capacity": -1.6, "standard entropy": -1.9}, "vCPU_hours": 0.031, "longest_run": "phonopy, phonon spectrum and thermal properties from given force constants (2 atoms): 2 s on 4 vCPUs (AMD EPYC)"}, {"method": "PET-MAD, quasi-harmonic to first order, at constant pressure, on a structure that the potential relaxed and DFT didn't, at 300 K", "program": "the learned potential PET-MAD", "relaxed_again_from": "r²SCAN+rVV10", "calculation": "quasi-harmonic phonons in a learned potential", "values": {"heat capacity": 25.9}, "minus_measured": {"heat capacity": -0.2}, "vCPU_hours": 0.046, "longest_run": "The learned potential PET-MAD, relaxation, and quasi-harmonic phonons in supercells (2-atom unit cell): 28 s on 4 vCPUs (AMD EPYC)"}, {"method": "PET-OMAD", "program": "the learned potential PET-OMAD", "relaxed_again_from": "r²SCAN+rVV10", "calculation": "harmonic phonons in a learned potential", "qualified_as": {"heat capacity": "harmonic, at constant volume, on a structure that the potential relaxed and DFT didn't, at 298 K", "standard entropy": "harmonic, on a structure that the potential relaxed and DFT didn't, at 298 K"}, "values": {"heat capacity": 24.5, "standard entropy": 49.8}, "minus_measured": {"heat capacity": -1.6, "standard entropy": 0.5}, "vCPU_hours": 0.027, "longest_run": "phonopy, phonon spectrum and thermal properties from given force constants (2 atoms): 2 s on 4 vCPUs (AMD EPYC)"}, {"method": "PET-OMAD, quasi-harmonic to first order, at constant pressure, on a structure that the potential relaxed and DFT didn't, at 300 K", "program": "the learned potential PET-OMAD", "relaxed_again_from": "r²SCAN+rVV10", "calculation": "quasi-harmonic phonons in a learned potential", "values": {"heat capacity": 26.3}, "minus_measured": {"heat capacity": 0.2}, "vCPU_hours": 0.051, "longest_run": "The learned potential PET-OMAD, relaxation, and quasi-harmonic phonons in supercells (2-atom unit cell): 36 s on 4 vCPUs (AMD EPYC)"}, {"method": "PET-OMat", "program": "the learned potential PET-OMat", "relaxed_again_from": "r²SCAN+rVV10", "calculation": "harmonic phonons in a learned potential", "qualified_as": {"heat capacity": "harmonic, at constant volume, on a structure that the potential relaxed and DFT didn't, at 298 K", "standard entropy": "harmonic, on a structure that the potential relaxed and DFT didn't, at 298 K"}, "values": {"heat capacity": 24.6, "standard entropy": 51.0}, "minus_measured": {"heat capacity": -1.5, "standard entropy": 1.8}, "vCPU_hours": 0.024, "longest_run": "phonopy, phonon spectrum and thermal properties from given force constants (2 atoms): 1 s on 4 vCPUs (AMD EPYC)"}, {"method": "PET-OMat, quasi-harmonic to first order, at constant pressure, on a structure that the potential relaxed and DFT didn't, at 300 K", "program": "the learned potential PET-OMat", "relaxed_again_from": "r²SCAN+rVV10", "calculation": "quasi-harmonic phonons in a learned potential", "values": {"heat capacity": 26.9}, "minus_measured": {"heat capacity": 0.8}, "vCPU_hours": 0.038, "longest_run": "The learned potential PET-OMat, relaxation, and quasi-harmonic phonons in supercells (2-atom unit cell): 24 s on 4 vCPUs (AMD EPYC)"}], "GGAs": [{"method": "PBEsol, quasi-harmonic to first order, at constant pressure, with the electrons' part, if any, at 300 K, on the crystal relaxed again in that", "program": "The DFT code; the learned potential PET-OMAD; the learned potential PET-MAD; the learned potential PET-OMat", "relaxed_again_from": "r²SCAN+rVV10", "calculation": "quasi-harmonic phonons", "notes": ["Learned potentials only chose its wavevectors and screened its stability."], "values": {"heat capacity": 26.2}, "minus_measured": {"heat capacity": 0.1}, "vCPU_hours": 0.25, "longest_run": "PBEsol single point (8 atoms, 45 k-points): 17 s on 4 vCPUs (Intel Xeon)"}], "meta-GGAs": [{"method": "r²SCAN+rVV10, quasi-harmonic to first order, at constant pressure, with the electrons' part, if any, at 300 K", "program": "The DFT code; the learned potential PET-OMAD; the learned potential PET-MAD; the learned potential PET-OMat", "structure_from": "r²SCAN+rVV10", "calculation": "quasi-harmonic phonons", "notes": ["Learned potentials only chose its wavevectors and screened its stability."], "values": {"heat capacity": 25.8}, "minus_measured": {"heat capacity": -0.3}, "vCPU_hours": 2.8, "longest_run": "r²SCAN+rVV10 single point (8 atoms, 45 k-points): 4.5 min on 4 vCPUs (Intel Xeon)"}]}}